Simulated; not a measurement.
{"formula": "Fe2Mo3O8", "space_group": "P6_3mc", "property": "cell", "units": {"volume": "Å³ per atom", "a": "Å", "c": "Å"}, "notes": ["The measured volume is a single paper's, mostly at room temperature, and other papers' can differ from it by 1 or 2%.", "A calculated cell leaves out zero-point and thermal expansion, unless its method names them.", "The starting structure is a measured one from the Crystallography Open Database, with 26 atoms in the primitive cell.", "The ground states with a U are in r²SCAN+U (U = 2.5 eV on Fe and 2.7 eV on Mo) and PBE+U (U = 3.5 eV on Fe and 4.38 eV on Mo).", "Each ground state has the lowest of a few collinear magnetic orders, which needn't be the real crystal's.", "A method without structure_from relaxed the crystal itself. Its time sums all of its runs on this crystal, with any search of magnetic orders. A method with structure_from starts from that ground state, whose runs its time leaves out, and so does one with relaxed_again_from, which then relaxes the crystal by its own method. Runs on elements and free atoms, which many crystals share, are mostly left out too. Machines differ, so like runs' times can differ severalfold. K-points are counted before symmetry."], "notes_on_several_methods": [{"methods": ["LDA", "AM05", "BLYP", "PBE", "PBEsol", "revPBE", "RPBE", "BEEF-vdW", "optB86b-vdW", "optB88-vdW", "PBE+D3", "rev-vdW-DF2", "revPBE+D3", "rVV10", "vdW-DF-cx", "vdW-DF2", "vdW-DF3-opt2", "revTPSS", "r²SCAN", "r²SCAN+D4", "r²SCAN+rVV10"], "note": "The ground state's runs didn't search the filling of the open d or f shell, so a state of lower energy, perhaps with a gap, may have been missed."}], "caution": "Some of these results are doubtful; see the notes after them.", "measured": [{"quantity": "volume", "value": 11.2, "conditions": "at an unlisted temperature", "source": "Kanazawa and Sasaki, Acta Crystallographica C, 1986; COD 9007714"}, {"quantity": "a", "value": 5.781, "conditions": "at an unlisted temperature", "source": "Kanazawa and Sasaki, Acta Crystallographica C, 1986; COD 9007714"}, {"quantity": "c", "value": 10.06, "conditions": "at an unlisted temperature", "source": "Kanazawa and Sasaki, Acta Crystallographica C, 1986; COD 9007714"}], "calculated": {"the local density approximation": [{"method": "LDA", "program": "our DFT code", "values": {"volume": 10.42, "a": 5.708, "c": 9.606}, "minus_measured": {"volume": -0.78, "a": -0.073, "c": -0.454}, "volume_above_measured_percent": -6.9, "magnetic_order": "antiferromagnetic", "vCPU_hours": 9.4, "longest_run": "Our DFT code, LDA relaxation (26 atoms, 144 k-points, spin-polarised, 10 steps): 2.2 min on 16 vCPUs (Intel Xeon)"}], "GGAs": [{"method": "AM05", "program": "VASP 6.6.1", "values": {"volume": 10.8, "a": 5.747, "c": 9.82}, "minus_measured": {"volume": -0.4, "a": -0.034, "c": -0.24}, "volume_above_measured_percent": -3.5, "magnetic_order": "antiferromagnetic"}, {"method": "BLYP", "program": "our DFT code", "values": {"volume": 11.6, "a": 5.883, "c": 10.062}, "minus_measured": {"volume": 0.4, "a": 0.102, "c": 0.002}, "volume_above_measured_percent": 3.6, "magnetic_order": "antiferromagnetic", "vCPU_hours": 4.8, "longest_run": "Our DFT code, BLYP single point (26 atoms, 48 k-points, spin-polarised): 3.8 min on 4 vCPUs (AMD EPYC)"}, {"method": "PBE", "program": "VASP 6.6.1", "values": {"volume": 11.21, "a": 5.813, "c": 9.958}, "minus_measured": {"volume": 0.01, "a": 0.032, "c": -0.102}, "volume_above_measured_percent": 0.1, "magnetic_order": "antiferromagnetic"}, {"method": "PBE", "program": "our DFT code", "values": {"volume": 11.2, "a": 5.812, "c": 9.955}, "minus_measured": {"volume": 0.0, "a": 0.031, "c": -0.105}, "volume_above_measured_percent": 0.0, "magnetic_order": "antiferromagnetic", "vCPU_hours": 4.3, "longest_run": "Our DFT code, PBE single point (104 atoms, 36 k-points, spin-polarised, light settings): 3.4 min on 16 vCPUs (AMD EPYC)"}, {"method": "PBEsol", "program": "our DFT code", "values": {"volume": 10.77, "a": 5.748, "c": 9.786}, "minus_measured": {"volume": -0.43, "a": -0.033, "c": -0.274}, "volume_above_measured_percent": -3.8, "magnetic_order": "antiferromagnetic", "vCPU_hours": 8.4, "longest_run": "Our DFT code, PBEsol single point (26 atoms, 48 k-points, spin-polarised): 4.1 min on 4 vCPUs (Intel Xeon)"}, {"method": "PBEsol", "program": "VASP 6.6.1", "values": {"volume": 10.78, "a": 5.751, "c": 9.789}, "minus_measured": {"volume": -0.42, "a": -0.03, "c": -0.271}, "volume_above_measured_percent": -3.7, "magnetic_order": "antiferromagnetic"}, {"method": "revPBE", "program": "our DFT code", "values": {"volume": 11.43, "a": 5.84, "c": 10.061}, "minus_measured": {"volume": 0.23, "a": 0.059, "c": 0.001}, "volume_above_measured_percent": 2.1, "magnetic_order": "antiferromagnetic, undecided", "vCPU_hours": 9.8, "longest_run": "Our DFT code, revPBE single point (104 atoms, 36 k-points, spin-polarised, light settings): 17 min on 16 vCPUs (AMD EPYC)"}, {"method": "RPBE", "program": "our DFT code", "values": {"volume": 11.53, "a": 5.852, "c": 10.109}, "minus_measured": {"volume": 0.33, "a": 0.071, "c": 0.049}, "volume_above_measured_percent": 3.0, "magnetic_order": "antiferromagnetic, undecided", "vCPU_hours": 8.2, "longest_run": "Our DFT code, RPBE single point (26 atoms, 48 k-points, spin-polarised): 4.3 min on 4 vCPUs (Intel Xeon)"}], "GGAs with dispersion forces": [{"method": "BEEF-vdW", "program": "VASP 6.6.1", "values": {"volume": 11.38, "a": 5.84, "c": 10.016}, "minus_measured": {"volume": 0.18, "a": 0.059, "c": -0.044}, "volume_above_measured_percent": 1.6, "magnetic_order": "antiferromagnetic, undecided"}, {"method": "optB86b-vdW", "program": "VASP 6.6.1", "values": {"volume": 10.97, "a": 5.787, "c": 9.837}, "minus_measured": {"volume": -0.23, "a": 0.006, "c": -0.223}, "volume_above_measured_percent": -2.0, "magnetic_order": "antiferromagnetic"}, {"method": "optB88-vdW", "program": "VASP 6.6.1", "values": {"volume": 11.1, "a": 5.811, "c": 9.871}, "minus_measured": {"volume": -0.1, "a": 0.03, "c": -0.189}, "volume_above_measured_percent": -0.9, "magnetic_order": "antiferromagnetic"}, {"method": "rev-vdW-DF2", "program": "VASP 6.6.1", "values": {"volume": 10.99, "a": 5.791, "c": 9.842}, "minus_measured": {"volume": -0.21, "a": 0.01, "c": -0.218}, "volume_above_measured_percent": -1.8, "magnetic_order": "antiferromagnetic"}, {"method": "revPBE+D3", "program": "our DFT code", "caution": "Some of these results are doubtful; see the notes after them.", "values": {"volume": 11.06, "a": 5.776, "c": 9.955}, "minus_measured": {"volume": -0.14, "a": -0.005, "c": -0.105}, "volume_above_measured_percent": -1.2, "magnetic_order": "ferromagnetic, undecided", "vCPU_hours": 4.1, "longest_run": "Our DFT code, revPBE+D3 single point (104 atoms, 36 k-points, spin-polarised, light settings): 3.3 min on 16 vCPUs (AMD EPYC)"}, {"method": "rVV10", "program": "VASP 6.6.1", "values": {"volume": 11.34, "a": 5.861, "c": 9.911}, "minus_measured": {"volume": 0.14, "a": 0.08, "c": -0.149}, "volume_above_measured_percent": 1.2, "magnetic_order": "antiferromagnetic"}, {"method": "vdW-DF-cx", "program": "VASP 6.6.1", "values": {"volume": 10.86, "a": 5.766, "c": 9.806}, "minus_measured": {"volume": -0.34, "a": -0.015, "c": -0.254}, "volume_above_measured_percent": -3.0, "magnetic_order": "antiferromagnetic"}, {"method": "vdW-DF2", "program": "VASP 6.6.1", "values": {"volume": 11.87, "a": 5.937, "c": 10.106}, "minus_measured": {"volume": 0.67, "a": 0.156, "c": 0.046}, "volume_above_measured_percent": 6.0, "magnetic_order": "ferrimagnetic, undecided"}, {"method": "vdW-DF3-opt2", "program": "VASP 6.6.1", "values": {"volume": 10.95, "a": 5.785, "c": 9.821}, "minus_measured": {"volume": -0.25, "a": 0.004, "c": -0.239}, "volume_above_measured_percent": -2.3, "magnetic_order": "antiferromagnetic"}], "meta-GGAs": [{"method": "LAK", "program": "VASP 6.6.1", "values": {"volume": 11.28, "a": 5.856, "c": 9.873}, "minus_measured": {"volume": 0.08, "a": 0.075, "c": -0.187}, "volume_above_measured_percent": 0.7, "magnetic_order": "antiferromagnetic, undecided"}, {"method": "MS2", "program": "VASP 6.6.1", "values": {"volume": 11.05, "a": 5.761, "c": 9.993}, "minus_measured": {"volume": -0.15, "a": -0.02, "c": -0.067}, "volume_above_measured_percent": -1.3, "magnetic_order": "ferrimagnetic"}, {"method": "revTPSS", "program": "VASP 6.6.1", "values": {"volume": 11.04, "a": 5.775, "c": 9.939}, "minus_measured": {"volume": -0.16, "a": -0.006, "c": -0.121}, "volume_above_measured_percent": -1.4, "magnetic_order": "ferrimagnetic, undecided"}, {"method": "r²SCAN", "program": "our DFT code", "values": {"volume": 11.01, "a": 5.774, "c": 9.916}, "minus_measured": {"volume": -0.19, "a": -0.007, "c": -0.144}, "volume_above_measured_percent": -1.7, "magnetic_order": "antiferromagnetic", "vCPU_hours": 30, "longest_run": "Our DFT code, r²SCAN single point (26 atoms, 405 k-points, spin-polarised): 7.8 min on 16 vCPUs (Intel Xeon)"}, {"method": "r²SCAN", "program": "VASP 6.6.1", "values": {"volume": 11.01, "a": 5.772, "c": 9.926}, "minus_measured": {"volume": -0.19, "a": -0.009, "c": -0.134}, "volume_above_measured_percent": -1.7, "magnetic_order": "ferrimagnetic, undecided"}, {"method": "r²SCAN", "program": "ABINIT 10.8.3", "values": {"volume": 11.04, "a": 5.776, "c": 9.934}, "minus_measured": {"volume": -0.16, "a": -0.005, "c": -0.126}, "volume_above_measured_percent": -1.4, "magnetic_order": "ferrimagnetic, undecided"}, {"method": "r²SCAN+D3", "program": "our DFT code", "caution": "Some of these results are doubtful; see the notes after them.", "values": {"volume": 10.9, "a": 5.762, "c": 9.858}, "minus_measured": {"volume": -0.3, "a": -0.019, "c": -0.202}, "volume_above_measured_percent": -2.7, "magnetic_order": "antiferromagnetic", "vCPU_hours": 41, "longest_run": "Our DFT code, r²SCAN+D3 relaxation (26 atoms, 196 k-points, spin-polarised, 7 steps): 13 min on 16 vCPUs (AMD EPYC)"}, {"method": "r²SCAN+D4", "program": "our DFT code", "values": {"volume": 10.93, "a": 5.765, "c": 9.871}, "minus_measured": {"volume": -0.27, "a": -0.016, "c": -0.189}, "volume_above_measured_percent": -2.4, "magnetic_order": "antiferromagnetic", "vCPU_hours": 34, "longest_run": "Our DFT code, r²SCAN+D4 relaxation (26 atoms, 144 k-points, spin-polarised, 13 steps): 8.7 min on 16 vCPUs (AMD EPYC)"}, {"method": "r²SCAN+rVV10", "program": "our DFT code", "values": {"volume": 10.89, "a": 5.763, "c": 9.849}, "minus_measured": {"volume": -0.31, "a": -0.018, "c": -0.211}, "volume_above_measured_percent": -2.7, "magnetic_order": "antiferromagnetic", "vCPU_hours": 34, "longest_run": "Our DFT code, r²SCAN+rVV10 relaxation (52 atoms, 72 k-points, spin-polarised, 8 steps): 8.5 min on 16 vCPUs (AMD EPYC)"}], "functionals with a Hubbard U": [{"method": "PBE+U", "program": "our DFT code", "values": {"volume": 12.52}, "minus_measured": {"volume": 1.32}, "volume_above_measured_percent": 11.8, "magnetic_order": "antiferromagnetic", "vCPU_hours": 60, "longest_run": "Our DFT code, PBE+U search for the lowest filling of the orbitals (26 atoms, 18 k-points, spin-polarised, light settings): 17 min on 4 vCPUs (AMD EPYC)", "notes_on_the_results": {"notes": ["Its relaxed structure has space group Cmc2_1, to within 0.1 Å."]}}, {"method": "r²SCAN+U", "program": "our DFT code", "values": {"volume": 11.27}, "minus_measured": {"volume": 0.07}, "volume_above_measured_percent": 0.7, "magnetic_order": "antiferromagnetic", "vCPU_hours": 36, "longest_run": "Our DFT code, r²SCAN+U search for the lowest filling of the orbitals (26 atoms, 18 k-points, spin-polarised, light settings): 26 min on 4 vCPUs (AMD EPYC)"}], "hybrid functionals": [{"method": "B3LYP", "program": "our DFT code", "values": {"volume": 11.47, "a": 5.811, "c": 10.196}, "minus_measured": {"volume": 0.27, "a": 0.03, "c": 0.136}, "volume_above_measured_percent": 2.4, "magnetic_order": "antiferromagnetic", "vCPU_hours": 342, "longest_run": "Our DFT code, B3LYP relaxation (26 atoms, 48 k-points, spin-polarised, 9 steps): 6.2 h on 32 vCPUs (Intel Xeon)"}, {"method": "HSE06", "program": "our DFT code", "values": {"volume": 11.13, "a": 5.743, "c": 10.137}, "minus_measured": {"volume": -0.07, "a": -0.038, "c": 0.077}, "volume_above_measured_percent": -0.6, "magnetic_order": "antiferromagnetic", "vCPU_hours": 109, "longest_run": "Our DFT code, PBEsol+U search for the lowest filling of the orbitals (52 atoms, 4 k-points, spin-polarised, light settings): 19 min on 16 vCPUs (Intel Xeon)"}, {"method": "HSE06+D3", "program": "our DFT code", "caution": "Some of these results are doubtful; see the notes after them.", "values": {"volume": 10.98, "a": 5.714, "c": 10.097}, "minus_measured": {"volume": -0.22, "a": -0.067, "c": 0.037}, "volume_above_measured_percent": -2.0, "magnetic_order": "antiferromagnetic, undecided", "vCPU_hours": 395, "longest_run": "Our DFT code, HSE06+D3 relaxation (26 atoms, 48 k-points, spin-polarised, 8 steps): 6.6 h on 32 vCPUs (Intel Xeon)"}, {"method": "HSEsol", "program": "our DFT code", "values": {"volume": 10.85, "a": 5.704, "c": 10.017}, "minus_measured": {"volume": -0.35, "a": -0.077, "c": -0.043}, "volume_above_measured_percent": -3.1, "magnetic_order": "antiferromagnetic", "vCPU_hours": 780, "longest_run": "Our DFT code, HSEsol relaxation (26 atoms, 48 k-points, spin-polarised, 11 steps): 7.3 h on 32 vCPUs (AMD EPYC)"}, {"method": "PBE0", "program": "our DFT code", "values": {"volume": 11.14, "a": 5.743, "c": 10.137}, "minus_measured": {"volume": -0.06, "a": -0.038, "c": 0.077}, "volume_above_measured_percent": -0.5, "magnetic_order": "antiferromagnetic", "vCPU_hours": 132, "longest_run": "Our DFT code, PBE0 single point (26 atoms, 75 k-points, spin-polarised): 27 min on 32 vCPUs (AMD EPYC)"}, {"method": "r²SCAN0", "program": "our DFT code", "values": {"volume": 11.01, "a": 5.724, "c": 10.095}, "minus_measured": {"volume": -0.19, "a": -0.057, "c": 0.035}, "volume_above_measured_percent": -1.6, "magnetic_order": "antiferromagnetic", "vCPU_hours": 503, "longest_run": "Our DFT code, r²SCAN0 relaxation, unfinished (26 atoms, 48 k-points, spin-polarised): 10 h on 32 vCPUs (Intel Xeon)"}, {"method": "r²SCANh", "program": "our DFT code", "values": {"volume": 11.05, "a": 5.749, "c": 10.041}, "minus_measured": {"volume": -0.15, "a": -0.032, "c": -0.019}, "volume_above_measured_percent": -1.3, "magnetic_order": "antiferromagnetic", "vCPU_hours": 149, "longest_run": "Our DFT code, r²SCANh single point (52 atoms, 12 k-points, spin-polarised): 48 min on 32 vCPUs (AMD EPYC)"}]}, "without_a_value": [{"methods": ["SCAN in VASP"], "why": "Our set-up doesn't run it."}, {"methods": ["r²SCAN-L in VASP"], "why": "Our set-up doesn't run it."}, {"methods": ["OFR2 in VASP"], "why": "Our set-up doesn't run it."}], "notes_on_the_results": {"notes_on_several_methods": [{"methods": ["PBE+D3", "revPBE+D3", "r²SCAN+D3", "HSE06+D3"], "note": "D3's coefficients change steeply with this crystal's size, which may have given it a false cell, energy, modulus or magnetic order."}]}}